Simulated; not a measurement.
{"formula": "Ca5(PO4)3F", "space_group": "P6_3/m", "property": "thermal expansion", "units": {"linear thermal expansion along c": "10⁻⁶/K", "linear thermal expansion in the basal plane": "10⁻⁶/K", "mean linear thermal expansion": "10⁻⁶/K"}, "notes": ["The starting structure is a measured one from the Crystallography Open Database, with 42 atoms in the primitive cell.", "A method without structure_from relaxed the crystal itself. Its time sums all of its runs on this crystal, with any search of magnetic orders. A method with structure_from starts from that ground state, whose runs its time leaves out, and so does one with relaxed_again_from, which then relaxes the crystal by its own method. Runs on elements and free atoms, which many crystals share, are mostly left out too. Machines differ, so like runs' times can differ severalfold. K-points are counted before symmetry."], "notes_on_several_methods": [{"methods": "all", "note": "This first-order formula was chosen here over the full quasi-harmonic one because it matched measured expansions better, and this crystal may have been among those compared."}], "measured": [{"quantity": "linear thermal expansion along c", "value": 13, "conditions": "along c, from room temperature to about 1,170 K, by x-ray diffraction, on a powder", "source": "Hovis et al., 2015", "remark": "Expansion usually quickens as a crystal warms, so a value that takes in higher temperatures tends to lie above the one at 300 K."}, {"quantity": "linear thermal expansion in the basal plane", "value": 13.4, "conditions": "in the basal plane, from room temperature to about 1,170 K, by x-ray diffraction, on a powder", "source": "Hovis et al., 2015", "remark": "Expansion usually quickens as a crystal warms, so a value that takes in higher temperatures tends to lie above the one at 300 K."}, {"quantity": "mean linear thermal expansion", "value": 13.5, "conditions": "from room temperature to about 1,170 K, by x-ray diffraction, on a powder", "source": "Hovis et al., 2015"}], "calculated": {"learned potentials": [{"method": "PET-MAD", "program": "the learned potential PET-MAD", "relaxed_again_from": "r²SCAN", "calculation": "quasi-harmonic phonons in a learned potential", "qualified_as": {"linear thermal expansion along c": "quasi-harmonic to first order, on a structure that the potential relaxed and DFT didn't, at 300 K", "linear thermal expansion in the basal plane": "quasi-harmonic to first order, on a structure that the potential relaxed and DFT didn't, at 300 K", "mean linear thermal expansion": "quasi-harmonic to first order, on a structure that the potential relaxed and DFT didn't; a mean over directions"}, "values": {"linear thermal expansion along c": 8.46, "linear thermal expansion in the basal plane": 12.2, "mean linear thermal expansion": 12.5}, "minus_measured": {"mean linear thermal expansion": -1.0}, "vCPU_hours": 1.8, "longest_run": "The learned potential PET-MAD, relaxation, and quasi-harmonic phonons in supercells (42-atom unit cell): 6.8 min on 16 vCPUs (AMD EPYC)", "notes_on_the_results": {"notes": ["The axes are those of its cell in P6_3/m, with a = 9.36 and c = 6.87 Å. The values along them are very unsure: the length of our pulls alone can part two equivalent directions by 10 × 10⁻⁶/K, as it did when hcp Zr was treated as orthorhombic. It leaves out electrons, spins, defects, melting and other changes of phase, and any anharmonicity beyond the modes' shift with strain."]}}, {"method": "PET-OMAD", "program": "the learned potential PET-OMAD", "relaxed_again_from": "r²SCAN", "calculation": "quasi-harmonic phonons in a learned potential", "qualified_as": {"linear thermal expansion along c": "quasi-harmonic to first order, on a structure that the potential relaxed and DFT didn't, at 300 K", "linear thermal expansion in the basal plane": "quasi-harmonic to first order, on a structure that the potential relaxed and DFT didn't, at 300 K", "mean linear thermal expansion": "quasi-harmonic to first order, on a structure that the potential relaxed and DFT didn't; a mean over directions"}, "values": {"linear thermal expansion along c": 12.1, "linear thermal expansion in the basal plane": 14.7, "mean linear thermal expansion": 15.4}, "minus_measured": {"mean linear thermal expansion": 1.9}, "vCPU_hours": 1.3, "longest_run": "The learned potential PET-OMAD, relaxation, and quasi-harmonic phonons in supercells (42-atom unit cell): 4.8 min on 16 vCPUs (AMD EPYC)", "notes_on_the_results": {"notes": ["The axes are those of its cell in P6_3/m, with a = 9.35 and c = 6.85 Å. The values along them are very unsure: the length of our pulls alone can part two equivalent directions by 10 × 10⁻⁶/K, as it did when hcp Zr was treated as orthorhombic."]}}, {"method": "PET-OMat", "program": "the learned potential PET-OMat", "relaxed_again_from": "r²SCAN", "calculation": "quasi-harmonic phonons in a learned potential", "qualified_as": {"linear thermal expansion along c": "quasi-harmonic to first order, on a structure that the potential relaxed and DFT didn't, at 300 K", "linear thermal expansion in the basal plane": "quasi-harmonic to first order, on a structure that the potential relaxed and DFT didn't, at 300 K", "mean linear thermal expansion": "quasi-harmonic to first order, on a structure that the potential relaxed and DFT didn't; a mean over directions"}, "values": {"linear thermal expansion along c": 14.9, "linear thermal expansion in the basal plane": 12.7, "mean linear thermal expansion": 14.9}, "minus_measured": {"mean linear thermal expansion": 1.4}, "vCPU_hours": 0.93, "longest_run": "The learned potential PET-OMat, relaxation, and quasi-harmonic phonons in supercells (42-atom unit cell): 3.4 min on 16 vCPUs (Intel Xeon)", "notes_on_the_results": {"notes": ["The axes are those of its cell in P6_3/m, with a = 9.50 and c = 6.92 Å. The values along them are very unsure: the length of our pulls alone can part two equivalent directions by 10 × 10⁻⁶/K, as it did when hcp Zr was treated as orthorhombic. It leaves out electrons, spins, defects, melting and other changes of phase, and any anharmonicity beyond the modes' shift with strain."]}}], "GGAs": [{"method": "PBEsol", "program": "The DFT code; the learned potential PET-OMAD; the learned potential PET-MAD; the learned potential PET-OMat", "relaxed_again_from": "r²SCAN", "calculation": "quasi-harmonic phonons", "qualified_as": {"linear thermal expansion along c": "quasi-harmonic to first order, at 300 K, on the crystal relaxed again in that", "linear thermal expansion in the basal plane": "quasi-harmonic to first order, at 300 K, on the crystal relaxed again in that", "mean linear thermal expansion": "quasi-harmonic to first order, on the crystal relaxed again in that; a mean over directions"}, "notes": ["Learned potentials only chose its wavevectors and screened its stability."], "values": {"linear thermal expansion along c": 13.6, "linear thermal expansion in the basal plane": 10.5, "mean linear thermal expansion": 13.0}, "minus_measured": {"mean linear thermal expansion": -0.5}, "vCPU_hours": 36, "longest_run": "PBEsol single point (84 atoms, 12 k-points): 87 s on 16 vCPUs (Intel Xeon)"}], "meta-GGAs": [{"method": "r²SCAN", "program": "The DFT code; the learned potential PET-OMAD; the learned potential PET-MAD; the learned potential PET-OMat", "structure_from": "r²SCAN", "calculation": "quasi-harmonic phonons", "qualified_as": {"linear thermal expansion along c": "quasi-harmonic to first order, at 300 K", "linear thermal expansion in the basal plane": "quasi-harmonic to first order, at 300 K", "mean linear thermal expansion": "quasi-harmonic to first order; a mean over directions"}, "notes": ["Learned potentials only chose its wavevectors and screened its stability."], "values": {"linear thermal expansion along c": 11.6, "linear thermal expansion in the basal plane": 10.2, "mean linear thermal expansion": 12.1}, "minus_measured": {"mean linear thermal expansion": -1.4}, "vCPU_hours": 50, "longest_run": "r²SCAN single point (84 atoms, 12 k-points): 2.0 min on 16 vCPUs (Intel Xeon)"}]}}